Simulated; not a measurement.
{"formula": "S", "space_group": "R-3", "property": "cell", "units": {"volume": "Å³ per atom", "a": "Å", "c": "Å"}, "notes": ["The measured volume is a single paper's, mostly at room temperature, and other papers' can differ from it by 1 or 2%.", "A calculated cell leaves out zero-point and thermal expansion, unless its method names them.", "The starting structure is a measured one from the Crystallography Open Database, with 6 atoms in the primitive cell.", "A method without structure_from relaxed the crystal itself. Its time sums all of its runs on this crystal, with any search of magnetic orders. A method with structure_from starts from that ground state, whose runs its time leaves out, and so does one with relaxed_again_from, which then relaxes the crystal by its own method. Runs on elements and free atoms, which many crystals share, are mostly left out too. Machines differ, so like runs' times can differ severalfold. K-points are counted before symmetry."], "caution": "Some of these results are doubtful; see the notes after them.", "measured": [{"quantity": "volume", "value": 24.1, "conditions": "at an unlisted temperature", "source": "Donohue et al., Journal of the American Chemical Society, 1961; COD 9012311"}, {"quantity": "a", "value": 10.818, "conditions": "at an unlisted temperature", "source": "Donohue et al., Journal of the American Chemical Society, 1961; COD 9012311"}, {"quantity": "c", "value": 4.28, "conditions": "at an unlisted temperature", "source": "Donohue et al., Journal of the American Chemical Society, 1961; COD 9012311"}], "calculated": {"the local density approximation": [{"method": "LDA", "program": "our DFT code", "values": {"volume": 20.26, "a": 10.215, "c": 4.036}, "minus_measured": {"volume": -3.84, "a": -0.603, "c": -0.244}, "volume_above_measured_percent": -15.9, "vCPU_hours": 0.043, "longest_run": "Our DFT code, LDA relaxation (6 atoms, 432 k-points, 5 steps): 7 s on 4 vCPUs (AMD EPYC)"}], "GGAs": [{"method": "AM05", "program": "VASP 6.6.1", "caution": "Some of these results are doubtful; see the notes after them.", "values": {"volume": 108.71}, "minus_measured": {"volume": 84.61}, "volume_above_measured_percent": 351.1}, {"method": "BLYP", "program": "our DFT code", "caution": "Some of these results are doubtful; see the notes after them.", "values": {"volume": 160.07}, "minus_measured": {"volume": 135.97}, "volume_above_measured_percent": 564.2, "vCPU_hours": 0.1, "longest_run": "Our DFT code, BLYP relaxation, unconverged (6 atoms, 56 k-points, 30 steps): 50 s on 4 vCPUs (AMD EPYC)"}, {"method": "PBE", "program": "our DFT code", "caution": "Some of these results are doubtful; see the notes after them.", "values": {"volume": 33.29, "a": 10.996, "c": 5.722}, "minus_measured": {"volume": 9.19, "a": 0.178, "c": 1.442}, "volume_above_measured_percent": 38.1, "vCPU_hours": 0.044, "longest_run": "Our DFT code, PBE relaxation (6 atoms, 56 k-points, 14 steps): 10 s on 4 vCPUs (Intel Xeon)"}, {"method": "PBEsol", "program": "our DFT code", "values": {"volume": 22.9, "a": 10.417, "c": 4.386}, "minus_measured": {"volume": -1.2, "a": -0.401, "c": 0.106}, "volume_above_measured_percent": -5.0, "vCPU_hours": 0.041, "longest_run": "Our DFT code, PBEsol relaxation (6 atoms, 320 k-points, 2 steps): 6 s on 4 vCPUs (Intel Xeon)"}, {"method": "revPBE", "program": "our DFT code", "caution": "Some of these results are doubtful; see the notes after them.", "values": {"volume": 61.59}, "minus_measured": {"volume": 37.49}, "volume_above_measured_percent": 155.6, "vCPU_hours": 0.064, "longest_run": "Our DFT code, revPBE relaxation (6 atoms, 56 k-points, 30 steps): 34 s on 4 vCPUs (Intel Xeon)"}, {"method": "RPBE", "program": "our DFT code", "caution": "Some of these results are doubtful; see the notes after them.", "values": {"volume": 47.11, "a": 12.538, "c": 6.228}, "minus_measured": {"volume": 23.01, "a": 1.72, "c": 1.948}, "volume_above_measured_percent": 95.5, "vCPU_hours": 0.046, "longest_run": "Our DFT code, RPBE relaxation (6 atoms, 56 k-points, 16 steps): 10 s on 4 vCPUs (AMD EPYC)"}], "GGAs with dispersion forces": [{"method": "BEEF-vdW", "program": "VASP 6.6.1", "values": {"volume": 29.76, "a": 11.42, "c": 4.742}, "minus_measured": {"volume": 5.66, "a": 0.602, "c": 0.462}, "volume_above_measured_percent": 23.5}, {"method": "optB86b-vdW", "program": "VASP 6.6.1", "values": {"volume": 22.76, "a": 10.639, "c": 4.18}, "minus_measured": {"volume": -1.34, "a": -0.179, "c": -0.1}, "volume_above_measured_percent": -5.6}, {"method": "optB88-vdW", "program": "VASP 6.6.1", "values": {"volume": 23.44, "a": 10.728, "c": 4.232}, "minus_measured": {"volume": -0.66, "a": -0.09, "c": -0.048}, "volume_above_measured_percent": -2.7}, {"method": "PBE+D3", "program": "our DFT code", "values": {"volume": 22.46, "a": 10.572, "c": 4.178}, "minus_measured": {"volume": -1.64, "a": -0.246, "c": -0.102}, "volume_above_measured_percent": -6.8, "vCPU_hours": 0.038, "longest_run": "Our DFT code, PBE+D3 relaxation (6 atoms, 56 k-points, 9 steps): 7 s on 4 vCPUs (Intel Xeon)"}, {"method": "rev-vdW-DF2", "program": "VASP 6.6.1", "values": {"volume": 22.82, "a": 10.636, "c": 4.192}, "minus_measured": {"volume": -1.28, "a": -0.182, "c": -0.088}, "volume_above_measured_percent": -5.3}, {"method": "revPBE+D3", "program": "our DFT code", "values": {"volume": 20.94, "a": 10.47, "c": 3.97}, "minus_measured": {"volume": -3.16, "a": -0.348, "c": -0.31}, "volume_above_measured_percent": -13.1, "vCPU_hours": 0.04, "longest_run": "Our DFT code, revPBE+D3 relaxation (6 atoms, 56 k-points, 9 steps): 7 s on 4 vCPUs (Intel Xeon)"}, {"method": "rVV10", "program": "VASP 6.6.1", "values": {"volume": 23.26, "a": 10.702, "c": 4.221}, "minus_measured": {"volume": -0.84, "a": -0.116, "c": -0.059}, "volume_above_measured_percent": -3.5}, {"method": "vdW-DF-cx", "program": "VASP 6.6.1", "values": {"volume": 22.07, "a": 10.543, "c": 4.126}, "minus_measured": {"volume": -2.03, "a": -0.275, "c": -0.154}, "volume_above_measured_percent": -8.4}, {"method": "vdW-DF2", "program": "VASP 6.6.1", "values": {"volume": 26.57, "a": 11.107, "c": 4.477}, "minus_measured": {"volume": 2.47, "a": 0.289, "c": 0.197}, "volume_above_measured_percent": 10.3}, {"method": "vdW-DF3-opt2", "program": "VASP 6.6.1", "values": {"volume": 22.24, "a": 10.572, "c": 4.137}, "minus_measured": {"volume": -1.86, "a": -0.246, "c": -0.143}, "volume_above_measured_percent": -7.7}], "meta-GGAs": [{"method": "LAK", "program": "VASP 6.6.1", "values": {"volume": 25.11, "a": 10.938, "c": 4.362}, "minus_measured": {"volume": 1.01, "a": 0.12, "c": 0.082}, "volume_above_measured_percent": 4.2}, {"method": "MS2", "program": "VASP 6.6.1", "values": {"volume": 27.7, "a": 10.966, "c": 4.787}, "minus_measured": {"volume": 3.6, "a": 0.148, "c": 0.507}, "volume_above_measured_percent": 14.9}, {"method": "OFR2", "program": "VASP 6.6.1", "values": {"volume": 23.68, "a": 10.694, "c": 4.304}, "minus_measured": {"volume": -0.42, "a": -0.124, "c": 0.024}, "volume_above_measured_percent": -1.7}, {"method": "revTPSS", "program": "VASP 6.6.1", "caution": "Some of these results are doubtful; see the notes after them.", "values": {"volume": 36.56, "a": 11.07, "c": 6.201}, "minus_measured": {"volume": 12.46, "a": 0.252, "c": 1.921}, "volume_above_measured_percent": 51.7}, {"method": "r²SCAN", "program": "our DFT code", "values": {"volume": 25.44, "a": 10.912, "c": 4.44}, "minus_measured": {"volume": 1.34, "a": 0.094, "c": 0.16}, "volume_above_measured_percent": 5.5, "vCPU_hours": 0.048, "longest_run": "Our DFT code, r²SCAN relaxation (6 atoms, 56 k-points, 10 steps): 7 s on 4 vCPUs (AMD EPYC)"}, {"method": "r²SCAN", "program": "VASP 6.6.1", "values": {"volume": 25.44, "a": 10.913, "c": 4.439}, "minus_measured": {"volume": 1.34, "a": 0.095, "c": 0.159}, "volume_above_measured_percent": 5.6}, {"method": "r²SCAN+D3", "program": "our DFT code", "values": {"volume": 23.26, "a": 10.734, "c": 4.196}, "minus_measured": {"volume": -0.84, "a": -0.084, "c": -0.084}, "volume_above_measured_percent": -3.5, "vCPU_hours": 0.053, "longest_run": "Our DFT code, r²SCAN+D3 relaxation (6 atoms, 56 k-points, 9 steps): 6 s on 4 vCPUs (AMD EPYC)"}, {"method": "r²SCAN+D4", "program": "our DFT code", "values": {"volume": 23.57, "a": 10.761, "c": 4.232}, "minus_measured": {"volume": -0.53, "a": -0.057, "c": -0.048}, "volume_above_measured_percent": -2.2, "vCPU_hours": 0.057, "longest_run": "Our DFT code, r²SCAN+D4 relaxation (6 atoms, 56 k-points, 10 steps): 9 s on 4 vCPUs (Intel Xeon)"}, {"method": "r²SCAN+rVV10", "program": "our DFT code", "values": {"volume": 23.11, "a": 10.724, "c": 4.176}, "minus_measured": {"volume": -0.99, "a": -0.094, "c": -0.104}, "volume_above_measured_percent": -4.1, "vCPU_hours": 0.051, "longest_run": "Our DFT code, r²SCAN+rVV10 single point with band energies (6 atoms, 112 k-points, bands at 79 k-points): 7 s on 4 vCPUs (Intel Xeon)"}, {"method": "SCAN", "program": "VASP 6.6.1", "values": {"volume": 24.45, "a": 10.825, "c": 4.337}, "minus_measured": {"volume": 0.35, "a": 0.007, "c": 0.057}, "volume_above_measured_percent": 1.5}], "hybrid functionals": [{"method": "B3LYP", "program": "our DFT code", "caution": "Some of these results are doubtful; see the notes after them.", "values": {"volume": 110.73}, "minus_measured": {"volume": 86.63}, "volume_above_measured_percent": 359.5, "vCPU_hours": 1.2, "longest_run": "Our DFT code, B3LYP relaxation (6 atoms, 54 k-points, 25 steps): 3.5 min on 16 vCPUs (Intel Xeon)"}, {"method": "HSE06+D3", "program": "our DFT code", "values": {"volume": 22.38, "a": 10.61, "c": 4.132}, "minus_measured": {"volume": -1.72, "a": -0.208, "c": -0.148}, "volume_above_measured_percent": -7.1, "vCPU_hours": 0.17, "longest_run": "Our DFT code, HSE06+D3 relaxation (6 atoms, 54 k-points, 8 steps): 13 s on 16 vCPUs (AMD EPYC)"}, {"method": "HSEsol", "program": "our DFT code", "values": {"volume": 24.31, "a": 10.636, "c": 4.467}, "minus_measured": {"volume": 0.21, "a": -0.182, "c": 0.187}, "volume_above_measured_percent": 0.9, "vCPU_hours": 0.74, "longest_run": "Our DFT code, HSEsol relaxation (6 atoms, 54 k-points, 8 steps): 2.1 min on 16 vCPUs (Intel Xeon)"}, {"method": "PBE0", "program": "our DFT code", "caution": "Some of these results are doubtful; see the notes after them.", "values": {"volume": 32.91, "a": 11.096, "c": 5.555}, "minus_measured": {"volume": 8.81, "a": 0.278, "c": 1.275}, "volume_above_measured_percent": 36.5, "vCPU_hours": 0.28, "longest_run": "Our DFT code, PBE0 relaxation (6 atoms, 54 k-points, 11 steps): 25 s on 16 vCPUs (AMD EPYC)"}, {"method": "r²SCAN0", "program": "our DFT code", "values": {"volume": 25.8, "a": 10.963, "c": 4.461}, "minus_measured": {"volume": 1.7, "a": 0.145, "c": 0.181}, "volume_above_measured_percent": 7.0, "vCPU_hours": 0.24, "longest_run": "Our DFT code, r²SCAN0 relaxation (6 atoms, 54 k-points, 8 steps): 29 s on 16 vCPUs (Intel Xeon)"}, {"method": "r²SCANh", "program": "our DFT code", "values": {"volume": 25.64, "a": 10.941, "c": 4.453}, "minus_measured": {"volume": 1.54, "a": 0.123, "c": 0.173}, "volume_above_measured_percent": 6.4, "vCPU_hours": 0.22, "longest_run": "Our DFT code, r²SCANh single point with band energies (6 atoms, 80 k-points, bands at 2 k-points): 21 s on 16 vCPUs (Intel Xeon)"}]}, "notes_on_the_results": {"notes_on_several_methods": [{"methods": ["AM05", "BLYP", "PBE", "revPBE", "RPBE", "revTPSS", "B3LYP", "PBE0"], "note": "Its relaxation moved far from the starting structure, so its bonding may differ from the real crystal's."}, {"methods": ["AM05", "BLYP", "PBE", "revPBE", "RPBE", "revTPSS", "B3LYP", "PBE0"], "note": "Its layers, chains or molecules are all but unbound in this functional, so its volume probably depends on where the relaxation stopped."}]}}